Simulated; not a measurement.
{"formula": "Mn2O3", "space_group": "Pbca", "property": "magnetic order and moments", "units": {}, "notes": ["A real order can be non-collinear, or repeat over a longer distance than any of the few arrangements that are calculated.", "A calculated order is given here only by its sort, so an antiferromagnetic one may have another pattern than the measured one.", "The measured volume is a single paper's, mostly at room temperature, and other papers' can differ from it by 1 or 2%.", "The starting structure is a measured one from the Crystallography Open Database, with 80 atoms in the primitive cell.", "The ground states with a U are in r²SCAN+U (U = 1.7 eV on Mn) and PBE+U (U = 3.9 eV on Mn).", "Each ground state has the lowest of a few collinear magnetic orders, which needn't be the real crystal's.", "A method without structure_from relaxed the crystal itself. Its time sums all of its runs on this crystal, with any search of magnetic orders. A method with structure_from starts from that ground state, whose runs its time leaves out, and so does one with relaxed_again_from, which then relaxes the crystal by its own method. Runs on elements and free atoms, which many crystals share, are mostly left out too. Machines differ, so like runs' times can differ severalfold. K-points are counted before symmetry."], "notes_on_several_methods": [{"methods": ["LDA, among collinear orders", "AM05, among collinear orders", "PBEsol, among collinear orders", "optB88-vdW, among collinear orders", "rev-vdW-DF2, among collinear orders", "revPBE+D3, among collinear orders", "vdW-DF-cx, among collinear orders", "vdW-DF2, among collinear orders", "vdW-DF3-opt2, among collinear orders", "revTPSS, among collinear orders", "r²SCAN, among collinear orders in VASP 6.6.1"], "note": "The ground state's runs didn't search the filling of the open d or f shell, so a state of lower energy, perhaps with a gap, may have been missed."}], "caution": "Some of these results are doubtful; see the notes after them.", "measured": [{"quantity": "magnetic order", "value": "antiferromagnetic", "conditions": "in a noncollinear pattern", "source": "quoted by Ashwin Kishore et al., arXiv:1606.06603, 2016"}], "calculated": {"the local density approximation": [{"method": "LDA, among collinear orders", "program": "our DFT code", "values": {"magnetic order": "ferrimagnetic"}, "volume_above_measured_percent": -8.5, "vCPU_hours": 46, "longest_run": "Our DFT code, LDA relaxation (80 atoms, 54 k-points, spin-polarised, 8 steps): 9.4 min on 16 vCPUs (Intel Xeon)", "notes_on_the_results": {"notes": ["Its relaxed structure has space group Ibca."]}}], "GGAs": [{"method": "AM05, among collinear orders", "program": "VASP 6.6.1", "values": {"magnetic order": "antiferromagnetic"}, "volume_above_measured_percent": -0.8}, {"method": "BLYP, among collinear orders", "program": "our DFT code", "values": {"magnetic order": "antiferromagnetic"}, "volume_above_measured_percent": 4.9, "vCPU_hours": 58, "longest_run": "Our DFT code, BLYP relaxation (80 atoms, 54 k-points, spin-polarised, 9 steps): 20 min on 16 vCPUs (Intel Xeon)"}, {"method": "PBE, among collinear orders", "program": "our DFT code", "qualified_as": {"magnetic order": "undecided"}, "caution": "Some of these results are doubtful; see the notes after them.", "values": {"magnetic order": "antiferromagnetic"}, "volume_above_measured_percent": 1.6, "vCPU_hours": 89, "longest_run": "Our DFT code, PBE relaxation (80 atoms, 54 k-points, spin-polarised, 26 steps): 1.7 h on 16 vCPUs (Intel Xeon)"}, {"method": "PBEsol, among collinear orders", "program": "our DFT code", "qualified_as": {"magnetic order": "undecided"}, "caution": "Some of these results are doubtful; see the notes after them.", "values": {"magnetic order": "ferrimagnetic"}, "volume_above_measured_percent": -4.0, "vCPU_hours": 219, "longest_run": "Our DFT code, PBEsol relaxation, unconverged (80 atoms, 54 k-points, spin-polarised, 30 steps): 8.7 h on 16 vCPUs (Intel Xeon)", "notes_on_the_results": {"notes": ["The order that is lowest in the list has no final run to set against this one, so the pattern of the opposed spins is in doubt."]}}, {"method": "PBEsol, among collinear orders", "program": "VASP 6.6.1", "qualified_as": {"magnetic order": "undecided"}, "values": {"magnetic order": "antiferromagnetic"}, "volume_above_measured_percent": -1.1}, {"method": "revPBE, among collinear orders", "program": "our DFT code", "values": {"magnetic order": "antiferromagnetic"}, "volume_above_measured_percent": 4.1, "vCPU_hours": 46, "longest_run": "Our DFT code, revPBE relaxation (80 atoms, 54 k-points, spin-polarised, 16 steps): 18 min on 16 vCPUs (AMD EPYC)"}, {"method": "RPBE, among collinear orders", "program": "our DFT code", "values": {"magnetic order": "antiferromagnetic"}, "volume_above_measured_percent": 5.1, "vCPU_hours": 79, "longest_run": "Our DFT code, RPBE relaxation (80 atoms, 54 k-points, spin-polarised, 14 steps): 30 min on 16 vCPUs (Intel Xeon)"}], "GGAs with dispersion forces": [{"method": "BEEF-vdW, among collinear orders", "program": "VASP 6.6.1", "values": {"magnetic order": "antiferromagnetic"}, "volume_above_measured_percent": 3.9}, {"method": "optB88-vdW, among collinear orders", "program": "VASP 6.6.1", "values": {"magnetic order": "antiferromagnetic"}, "volume_above_measured_percent": 1.6}, {"method": "PBE+D3, among collinear orders", "program": "our DFT code", "qualified_as": {"magnetic order": "undecided"}, "caution": "Some of these results are doubtful; see the notes after them.", "values": {"magnetic order": "antiferromagnetic"}, "volume_above_measured_percent": -0.1, "vCPU_hours": 83, "longest_run": "Our DFT code, PBE+D3 relaxation (80 atoms, 54 k-points, spin-polarised, 15 steps): 30 min on 16 vCPUs (Intel Xeon)", "notes_on_the_results": {"notes": ["D3's coefficients change steeply with this crystal's size, which may have given it a false cell, energy, modulus or magnetic order."]}}, {"method": "rev-vdW-DF2, among collinear orders", "program": "VASP 6.6.1", "qualified_as": {"magnetic order": "undecided"}, "values": {"magnetic order": "antiferromagnetic"}, "volume_above_measured_percent": 0.8}, {"method": "revPBE+D3, among collinear orders", "program": "our DFT code", "qualified_as": {"magnetic order": "undecided"}, "caution": "Some of these results are doubtful; see the notes after them.", "values": {"magnetic order": "antiferromagnetic"}, "volume_above_measured_percent": 0.6, "vCPU_hours": 55, "longest_run": "Our DFT code, revPBE+D3 relaxation (80 atoms, 54 k-points, spin-polarised, 14 steps): 17 min on 16 vCPUs (AMD EPYC)", "notes_on_the_results": {"notes": ["D3's coefficients change steeply with this crystal's size, which may have given it a false cell, energy, modulus or magnetic order."]}}, {"method": "vdW-DF-cx, among collinear orders", "program": "VASP 6.6.1", "values": {"magnetic order": "antiferromagnetic"}, "volume_above_measured_percent": -0.3}, {"method": "vdW-DF2, among collinear orders", "program": "VASP 6.6.1", "qualified_as": {"magnetic order": "undecided"}, "values": {"magnetic order": "ferrimagnetic"}, "volume_above_measured_percent": 7.9}, {"method": "vdW-DF3-opt2, among collinear orders", "program": "VASP 6.6.1", "qualified_as": {"magnetic order": "undecided"}, "values": {"magnetic order": "ferrimagnetic"}, "volume_above_measured_percent": -1.0}], "meta-GGAs": [{"method": "LAK, among collinear orders", "program": "VASP 6.6.1", "values": {"magnetic order": "antiferromagnetic"}, "volume_above_measured_percent": 3.0}, {"method": "revTPSS, among collinear orders", "program": "VASP 6.6.1", "values": {"magnetic order": "antiferromagnetic"}, "volume_above_measured_percent": 0.9}, {"method": "r²SCAN+D3, among collinear orders", "program": "our DFT code", "values": {"magnetic order": "antiferromagnetic"}, "volume_above_measured_percent": -1.0, "vCPU_hours": 72, "longest_run": "Our DFT code, r²SCAN+D3 relaxation (80 atoms, 54 k-points, spin-polarised, 13 steps): 7.8 min on 16 vCPUs (AMD EPYC)"}, {"method": "r²SCAN+D4, among collinear orders", "program": "our DFT code", "values": {"magnetic order": "antiferromagnetic"}, "volume_above_measured_percent": -0.9, "vCPU_hours": 35, "longest_run": "Our DFT code, r²SCAN+D4 relaxation (80 atoms, 54 k-points, spin-polarised, 12 steps): 13 min on 16 vCPUs (Intel Xeon)"}, {"method": "r²SCAN+rVV10, among collinear orders", "program": "our DFT code", "values": {"magnetic order": "antiferromagnetic"}, "volume_above_measured_percent": -1.2, "vCPU_hours": 30, "longest_run": "Our DFT code, r²SCAN+rVV10 relaxation (80 atoms, 54 k-points, spin-polarised, 13 steps): 8.4 min on 16 vCPUs (Intel Xeon)"}, {"method": "r²SCAN, among collinear orders", "program": "our DFT code", "values": {"magnetic order": "antiferromagnetic"}, "volume_above_measured_percent": -0.3, "vCPU_hours": 33, "longest_run": "Our DFT code, r²SCAN relaxation (80 atoms, 54 k-points, spin-polarised, 2 steps): 10 min on 16 vCPUs (Intel Xeon)"}, {"method": "SCAN, among collinear orders", "program": "VASP 6.6.1", "values": {"magnetic order": "antiferromagnetic"}, "volume_above_measured_percent": -0.8}], "functionals with a Hubbard U": [{"method": "PBE+U, among collinear orders", "program": "our DFT code", "values": {"magnetic order": "ferromagnetic"}, "volume_above_measured_percent": 6.5, "vCPU_hours": 19, "longest_run": "Our DFT code, PBE+U search for the lowest filling of the orbitals (80 atoms, 4 k-points, spin-polarised, light settings): 12 min on 4 vCPUs (Intel Xeon)"}, {"method": "r²SCAN+U, among collinear orders", "program": "our DFT code", "values": {"magnetic order": "ferromagnetic"}, "volume_above_measured_percent": 1.7, "vCPU_hours": 23, "longest_run": "Our DFT code, r²SCAN+U search for the lowest filling of the orbitals (80 atoms, 4 k-points, spin-polarised, light settings): 27 min on 4 vCPUs (Intel Xeon)"}], "hybrid functionals": [{"method": "B3LYP, among a few collinear orders from r²SCAN's search", "program": "our DFT code", "values": {"magnetic order": "antiferromagnetic"}, "volume_above_measured_percent": 2.5, "vCPU_hours": 47, "longest_run": "Our DFT code, r²SCAN relaxation (80 atoms, 54 k-points, spin-polarised, 2 steps): 10 min on 16 vCPUs (Intel Xeon)"}, {"method": "HSE06+D3, among a few collinear orders from r²SCAN's search", "program": "our DFT code", "values": {"magnetic order": "antiferromagnetic"}, "volume_above_measured_percent": -1.7, "vCPU_hours": 56, "longest_run": "Our DFT code, HSE06+D3 single point (80 atoms, 2 k-points, spin-polarised): 22 min on 32 vCPUs (Intel Xeon)"}, {"method": "HSE06, among a few collinear orders from r²SCAN's search", "program": "our DFT code", "values": {"magnetic order": "antiferromagnetic"}, "volume_above_measured_percent": -0.1, "vCPU_hours": 50, "longest_run": "Our DFT code, r²SCAN relaxation (80 atoms, 54 k-points, spin-polarised, 2 steps): 10 min on 16 vCPUs (Intel Xeon)"}, {"method": "HSEsol, among a few collinear orders from r²SCAN's search", "program": "our DFT code", "values": {"magnetic order": "antiferromagnetic"}, "volume_above_measured_percent": -2.8, "vCPU_hours": 88, "longest_run": "Our DFT code, HSEsol relaxation (80 atoms, 2 k-points, spin-polarised, 8 steps): 26 min on 32 vCPUs (AMD EPYC)"}, {"method": "PBE0, among a few collinear orders from r²SCAN's search", "program": "our DFT code", "values": {"magnetic order": "antiferromagnetic"}, "volume_above_measured_percent": -0.1, "vCPU_hours": 60, "longest_run": "Our DFT code, PBE0 single point (80 atoms, 2 k-points, spin-polarised): 17 min on 32 vCPUs (Intel Xeon)"}, {"method": "r²SCAN0, among a few collinear orders from r²SCAN's search", "program": "our DFT code", "values": {"magnetic order": "antiferromagnetic"}, "volume_above_measured_percent": -1.4, "vCPU_hours": 50, "longest_run": "Our DFT code, r²SCAN relaxation (80 atoms, 54 k-points, spin-polarised, 2 steps): 10 min on 16 vCPUs (Intel Xeon)"}, {"method": "r²SCANh, among a few collinear orders from r²SCAN's search", "program": "our DFT code", "qualified_as": {"magnetic order": "its energy against the other sort of order wasn't established"}, "values": {"magnetic order": "antiferromagnetic"}, "volume_above_measured_percent": -0.6, "vCPU_hours": 48, "longest_run": "Our DFT code, r²SCAN single point with band energies (80 atoms, 54 k-points, bands at 47 k-points, spin-polarised): 13 min on 16 vCPUs (Intel Xeon)"}]}, "without_a_value": [{"methods": ["optB86b-vdW in VASP", "rVV10 in VASP", "r²SCAN in ABINIT", "PBE in VASP"], "why": "It gave no result. It was stopped before it finished."}, {"methods": ["r²SCAN-L in VASP"], "why": "Our set-up doesn't run it."}, {"methods": ["OFR2 in VASP"], "why": "Our set-up doesn't run it."}], "notes_on_the_results": {"notes_on_several_methods": [{"methods": ["AM05, among collinear orders", "PBEsol, among collinear orders in VASP 6.6.1", "optB88-vdW, among collinear orders", "rev-vdW-DF2, among collinear orders", "vdW-DF-cx, among collinear orders", "revTPSS, among collinear orders"], "note": "Its relaxed structure has space group Ia-3."}, {"methods": ["PBE, among collinear orders", "PBEsol, among collinear orders in our DFT code", "PBE+D3, among collinear orders", "revPBE+D3, among collinear orders"], "note": "This order drops a symmetry axis through the Mn ions, whose partly filled d level can then take a filling of its orbitals that parallel spins may have missed. So its difference from parallel spins may not be a coupling of the spins and isn't counted as one, and the order is in doubt."}, {"methods": ["PBEsol, among collinear orders in our DFT code", "revPBE+D3, among collinear orders", "vdW-DF2, among collinear orders"], "note": "Its relaxed structure has space group Ia-3, to within 0.1 Å."}]}}